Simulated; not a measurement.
{"formula": "RhSn2", "space_group": "I4/mcm", "property": "cell", "units": {"volume": "Å³ per atom", "a": "Å", "c": "Å"}, "notes": ["The measured volume is a single paper's, mostly at room temperature, and other papers' can differ from it by 1 or 2%.", "A calculated cell leaves out zero-point and thermal expansion, unless its method names them.", "The starting structure is a measured one from the Crystallography Open Database, with 6 atoms in the primitive cell.", "A method without structure_from relaxed the crystal itself. Its time sums all of its runs on this crystal, with any search of magnetic orders. A method with structure_from starts from that ground state, whose runs its time leaves out, and so does one with relaxed_again_from, which then relaxes the crystal by its own method. Runs on elements and free atoms, which many crystals share, are mostly left out too. Machines differ, so like runs' times can differ severalfold. K-points are counted before symmetry."], "measured": [{"quantity": "volume", "value": 19.37, "conditions": "at an unlisted temperature", "source": "Havinga et al., Journal of the Less-Common Metals 27, 169, 1972; COD 1523795"}, {"quantity": "a", "value": 6.41, "conditions": "at an unlisted temperature", "source": "Havinga et al., Journal of the Less-Common Metals 27, 169, 1972; COD 1523795"}, {"quantity": "c", "value": 5.656, "conditions": "at an unlisted temperature", "source": "Havinga et al., Journal of the Less-Common Metals 27, 169, 1972; COD 1523795"}], "calculated": {"learned potentials": [{"method": "MACE-MPA-0 (a learned potential that was trained on PBE), at its own relaxed structure and not DFT's", "program": "UPET 0.3.1; MACE 0.3.16; ASE 3.30", "calculation": "a look by learned potentials", "values": {"volume": 20.13}, "minus_measured": {"volume": 0.76}, "vCPU_hours": 0.36, "longest_run": "The learned potentials MACE-MPA-0, PET-MAD, PET-OMat and PET-OMATPES, relaxation in each (32 atoms): 27 s on 4 vCPUs (Intel Xeon)", "time_is_shared_with": ["PET-MAD", "PET-OMATPES", "PET-OMat"]}, {"method": "PET-MAD (a learned potential that was trained on r²SCAN), at its own relaxed structure and not DFT's", "program": "UPET 0.3.1; MACE 0.3.16; ASE 3.30", "calculation": "a look by learned potentials", "values": {"volume": 19.72}, "minus_measured": {"volume": 0.35}, "vCPU_hours": 0.36, "longest_run": "The learned potentials MACE-MPA-0, PET-MAD, PET-OMat and PET-OMATPES, relaxation in each (32 atoms): 27 s on 4 vCPUs (Intel Xeon)", "time_is_shared_with": ["PET-OMATPES", "PET-OMat", "MACE-MPA-0"]}, {"method": "PET-OMat (a learned potential that was trained on PBE), at its own relaxed structure and not DFT's", "program": "UPET 0.3.1; MACE 0.3.16; ASE 3.30", "calculation": "a look by learned potentials", "values": {"volume": 20.23}, "minus_measured": {"volume": 0.86}, "vCPU_hours": 0.36, "longest_run": "The learned potentials MACE-MPA-0, PET-MAD, PET-OMat and PET-OMATPES, relaxation in each (32 atoms): 27 s on 4 vCPUs (Intel Xeon)", "time_is_shared_with": ["PET-MAD", "PET-OMATPES", "MACE-MPA-0"]}, {"method": "PET-OMATPES (a learned potential that was trained on r²SCAN), at its own relaxed structure and not DFT's", "program": "UPET 0.3.1; MACE 0.3.16; ASE 3.30", "calculation": "a look by learned potentials", "values": {"volume": 19.74}, "minus_measured": {"volume": 0.37}, "vCPU_hours": 0.36, "longest_run": "The learned potentials MACE-MPA-0, PET-MAD, PET-OMat and PET-OMATPES, relaxation in each (32 atoms): 27 s on 4 vCPUs (Intel Xeon)", "time_is_shared_with": ["PET-MAD", "PET-OMat", "MACE-MPA-0"]}], "the local density approximation": [{"method": "LDA", "program": "our DFT code", "values": {"volume": 18.91, "a": 6.351, "c": 5.625}, "minus_measured": {"volume": -0.46, "a": -0.059, "c": -0.031}, "volume_above_measured_percent": -2.4, "vCPU_hours": 0.071, "longest_run": "Our DFT code, LDA relaxation (6 atoms, 768 k-points, 4 steps): 18 s on 4 vCPUs (Intel Xeon)"}], "GGAs": [{"method": "AM05", "program": "VASP 6.6.1", "values": {"volume": 19.26, "a": 6.395, "c": 5.652}, "minus_measured": {"volume": -0.11, "a": -0.015, "c": -0.004}, "volume_above_measured_percent": -0.5}, {"method": "BLYP", "program": "our DFT code", "values": {"volume": 21.76, "a": 6.63, "c": 5.94}, "minus_measured": {"volume": 2.39, "a": 0.22, "c": 0.284}, "volume_above_measured_percent": 12.4, "vCPU_hours": 0.16, "longest_run": "Our DFT code, BLYP single point with band energies (6 atoms, 7×7×7 k-mesh, bands at 163 k-points): 16 s on 4 vCPUs (AMD EPYC)"}, {"method": "PBE", "program": "VASP 6.6.1", "values": {"volume": 20.25, "a": 6.494, "c": 5.763}, "minus_measured": {"volume": 0.88, "a": 0.084, "c": 0.107}, "volume_above_measured_percent": 4.6}, {"method": "PBE", "program": "our DFT code", "values": {"volume": 20.25, "a": 6.495, "c": 5.761}, "minus_measured": {"volume": 0.88, "a": 0.085, "c": 0.105}, "volume_above_measured_percent": 4.6, "vCPU_hours": 0.046, "longest_run": "Our DFT code, PBE single point with band energies (6 atoms, 360 k-points, bands at 163 k-points): 9 s on 4 vCPUs (AMD EPYC)"}, {"method": "PBEsol", "program": "our DFT code", "values": {"volume": 19.36, "a": 6.406, "c": 5.663}, "minus_measured": {"volume": -0.01, "a": -0.004, "c": 0.007}, "volume_above_measured_percent": 0.0, "vCPU_hours": 0.062, "longest_run": "Our DFT code, PBEsol single point with band energies (6 atoms, 360 k-points, bands at 163 k-points): 17 s on 4 vCPUs (Intel Xeon)"}, {"method": "PBEsol", "program": "VASP 6.6.1", "values": {"volume": 19.36, "a": 6.402, "c": 5.67}, "minus_measured": {"volume": -0.01, "a": -0.008, "c": 0.014}, "volume_above_measured_percent": 0.0}, {"method": "revPBE", "program": "our DFT code", "values": {"volume": 20.58, "a": 6.53, "c": 5.791}, "minus_measured": {"volume": 1.21, "a": 0.12, "c": 0.135}, "volume_above_measured_percent": 6.3, "vCPU_hours": 0.058, "longest_run": "Our DFT code, revPBE single point with band energies (6 atoms, 7×7×7 k-mesh, bands at 163 k-points): 15 s on 4 vCPUs (Intel Xeon)"}, {"method": "RPBE", "program": "our DFT code", "values": {"volume": 20.71, "a": 6.544, "c": 5.804}, "minus_measured": {"volume": 1.34, "a": 0.134, "c": 0.148}, "volume_above_measured_percent": 7.0, "vCPU_hours": 0.051, "longest_run": "Our DFT code, RPBE single point (6 atoms, 256 k-points, spin-polarised, light settings): 10 s on 4 vCPUs (Intel Xeon)"}], "GGAs with dispersion forces": [{"method": "BEEF-vdW", "program": "VASP 6.6.1", "values": {"volume": 20.64, "a": 6.536, "c": 5.798}, "minus_measured": {"volume": 1.27, "a": 0.126, "c": 0.142}, "volume_above_measured_percent": 6.6}, {"method": "optB86b-vdW", "program": "VASP 6.6.1", "values": {"volume": 19.82, "a": 6.446, "c": 5.725}, "minus_measured": {"volume": 0.45, "a": 0.036, "c": 0.069}, "volume_above_measured_percent": 2.3}, {"method": "optB88-vdW", "program": "VASP 6.6.1", "values": {"volume": 20.33, "a": 6.494, "c": 5.784}, "minus_measured": {"volume": 0.96, "a": 0.084, "c": 0.128}, "volume_above_measured_percent": 5.0}, {"method": "PBE+D3", "program": "our DFT code", "values": {"volume": 19.52, "a": 6.423, "c": 5.678}, "minus_measured": {"volume": 0.15, "a": 0.013, "c": 0.022}, "volume_above_measured_percent": 0.8, "vCPU_hours": 0.081, "longest_run": "Our DFT code, PBE+D3 single point with band energies (6 atoms, 360 k-points, bands at 163 k-points): 17 s on 4 vCPUs (Intel Xeon)"}, {"method": "rev-vdW-DF2", "program": "VASP 6.6.1", "values": {"volume": 19.92, "a": 6.455, "c": 5.736}, "minus_measured": {"volume": 0.55, "a": 0.045, "c": 0.08}, "volume_above_measured_percent": 2.9}, {"method": "revPBE+D3", "program": "our DFT code", "values": {"volume": 19.2, "a": 6.391, "c": 5.642}, "minus_measured": {"volume": -0.17, "a": -0.019, "c": -0.014}, "volume_above_measured_percent": -0.8, "vCPU_hours": 0.076, "longest_run": "Our DFT code, revPBE+D3 single point with band energies (6 atoms, 360 k-points, bands at 197 k-points): 15 s on 4 vCPUs (AMD EPYC)"}, {"method": "rVV10", "program": "VASP 6.6.1", "values": {"volume": 20.9, "a": 6.561, "c": 5.827}, "minus_measured": {"volume": 1.53, "a": 0.151, "c": 0.171}, "volume_above_measured_percent": 7.9}, {"method": "vdW-DF-cx", "program": "VASP 6.6.1", "values": {"volume": 19.5, "a": 6.414, "c": 5.686}, "minus_measured": {"volume": 0.13, "a": 0.004, "c": 0.03}, "volume_above_measured_percent": 0.7}, {"method": "vdW-DF2", "program": "VASP 6.6.1", "values": {"volume": 22.82, "a": 6.741, "c": 6.028}, "minus_measured": {"volume": 3.45, "a": 0.331, "c": 0.372}, "volume_above_measured_percent": 17.9}, {"method": "vdW-DF3-opt2", "program": "VASP 6.6.1", "values": {"volume": 19.85, "a": 6.448, "c": 5.73}, "minus_measured": {"volume": 0.48, "a": 0.038, "c": 0.074}, "volume_above_measured_percent": 2.5}], "meta-GGAs": [{"method": "LAK", "program": "VASP 6.6.1", "values": {"volume": 20.86, "a": 6.558, "c": 5.819}, "minus_measured": {"volume": 1.49, "a": 0.148, "c": 0.163}, "volume_above_measured_percent": 7.7}, {"method": "MS2", "program": "VASP 6.6.1", "values": {"volume": 19.8, "a": 6.478, "c": 5.662}, "minus_measured": {"volume": 0.43, "a": 0.068, "c": 0.006}, "volume_above_measured_percent": 2.2}, {"method": "OFR2", "program": "VASP 6.6.1", "values": {"volume": 19.43, "a": 6.401, "c": 5.691}, "minus_measured": {"volume": 0.06, "a": -0.009, "c": 0.035}, "volume_above_measured_percent": 0.3}, {"method": "r²SCAN", "program": "our DFT code", "values": {"volume": 19.7, "a": 6.435, "c": 5.71}, "minus_measured": {"volume": 0.33, "a": 0.025, "c": 0.054}, "volume_above_measured_percent": 1.7, "vCPU_hours": 0.13, "longest_run": "Our DFT code, r²SCAN single point with density of states (6 atoms, 192 k-points, 1,536-point k-mesh for the density of states): 35 s on 4 vCPUs (AMD EPYC 7R43)"}, {"method": "r²SCAN", "program": "VASP 6.6.1", "values": {"volume": 19.75, "a": 6.436, "c": 5.724}, "minus_measured": {"volume": 0.38, "a": 0.026, "c": 0.068}, "volume_above_measured_percent": 2.0}, {"method": "r²SCAN", "program": "ABINIT 10.8.3", "values": {"volume": 19.75, "a": 6.433, "c": 5.728}, "minus_measured": {"volume": 0.38, "a": 0.023, "c": 0.072}, "volume_above_measured_percent": 2.0}, {"method": "r²SCAN+D3", "program": "our DFT code", "values": {"volume": 19.39, "a": 6.402, "c": 5.675}, "minus_measured": {"volume": 0.02, "a": -0.008, "c": 0.019}, "volume_above_measured_percent": 0.1, "vCPU_hours": 0.1, "longest_run": "Our DFT code, r²SCAN+D3 single point with band energies (6 atoms, 360 k-points, bands at 163 k-points): 14 s on 4 vCPUs (AMD EPYC)"}, {"method": "r²SCAN+D4", "program": "our DFT code", "values": {"volume": 19.48, "a": 6.412, "c": 5.686}, "minus_measured": {"volume": 0.11, "a": 0.002, "c": 0.03}, "volume_above_measured_percent": 0.6, "vCPU_hours": 0.12, "longest_run": "Our DFT code, r²SCAN+D4 single point (6 atoms, 9×9×9 k-mesh): 14 s on 4 vCPUs (Intel Xeon)"}, {"method": "r²SCAN+rVV10", "program": "our DFT code", "values": {"volume": 19.46, "a": 6.411, "c": 5.682}, "minus_measured": {"volume": 0.09, "a": 0.001, "c": 0.026}, "volume_above_measured_percent": 0.5, "vCPU_hours": 0.14, "longest_run": "Our DFT code, r²SCAN+rVV10 single point with density of states (6 atoms, 192 k-points, 1,536-point k-mesh for the density of states): 15 s on 4 vCPUs (Intel Xeon)"}, {"method": "SCAN", "program": "VASP 6.6.1", "values": {"volume": 19.41, "a": 6.408, "c": 5.672}, "minus_measured": {"volume": 0.04, "a": -0.002, "c": 0.016}, "volume_above_measured_percent": 0.2}], "hybrid functionals": [{"method": "B3LYP", "program": "our DFT code", "values": {"volume": 20.61, "a": 6.561, "c": 5.744}, "minus_measured": {"volume": 1.24, "a": 0.151, "c": 0.088}, "volume_above_measured_percent": 6.4, "vCPU_hours": 1.2, "longest_run": "Our DFT code, B3LYP relaxation (6 atoms, 5×5×5 k-mesh, 5 steps): 94 s on 16 vCPUs (AMD EPYC)"}, {"method": "HSE06", "program": "our DFT code", "values": {"volume": 19.39, "a": 6.445, "c": 5.604}, "minus_measured": {"volume": 0.02, "a": 0.035, "c": -0.052}, "volume_above_measured_percent": 0.1, "vCPU_hours": 2.1, "longest_run": "Our DFT code, HSE06 single point (6 atoms, 5×5×5 k-mesh, spin-polarised): 3.5 min on 16 vCPUs (AMD EPYC)"}, {"method": "HSE06", "program": "VASP 6.6.1", "values": {"volume": 19.47, "a": 6.317, "c": 5.855}, "minus_measured": {"volume": 0.1, "a": -0.093, "c": 0.199}, "volume_above_measured_percent": 0.5}, {"method": "HSE06+D3", "program": "our DFT code", "values": {"volume": 18.54, "a": 6.35, "c": 5.517}, "minus_measured": {"volume": -0.83, "a": -0.06, "c": -0.139}, "volume_above_measured_percent": -4.3, "vCPU_hours": 1.3, "longest_run": "Our DFT code, HSE06+D3 relaxation (6 atoms, 5×5×5 k-mesh, 5 steps): 1.7 min on 16 vCPUs (Intel Xeon)"}, {"method": "HSEsol", "program": "our DFT code", "values": {"volume": 18.89, "a": 6.388, "c": 5.556}, "minus_measured": {"volume": -0.48, "a": -0.022, "c": -0.1}, "volume_above_measured_percent": -2.4, "vCPU_hours": 2.0, "longest_run": "Our DFT code, HSEsol single point (6 atoms, 5×5×5 k-mesh, spin-polarised): 3.3 min on 16 vCPUs (AMD EPYC)"}, {"method": "PBE0", "program": "our DFT code", "values": {"volume": 19.35, "a": 6.44, "c": 5.6}, "minus_measured": {"volume": -0.02, "a": 0.03, "c": -0.056}, "volume_above_measured_percent": -0.1, "vCPU_hours": 1.5, "longest_run": "Our DFT code, PBE0 relaxation (6 atoms, 5×5×5 k-mesh, 7 steps): 1.9 min on 16 vCPUs (AMD EPYC)"}, {"method": "r²SCAN0", "program": "our DFT code", "values": {"volume": 19.1, "a": 6.408, "c": 5.583}, "minus_measured": {"volume": -0.27, "a": -0.002, "c": -0.073}, "volume_above_measured_percent": -1.4, "vCPU_hours": 1.4, "longest_run": "Our DFT code, r²SCAN0 relaxation (6 atoms, 5×5×5 k-mesh, 5 steps): 2.4 min on 16 vCPUs (AMD EPYC)"}, {"method": "r²SCANh", "program": "our DFT code", "values": {"volume": 19.42, "a": 6.443, "c": 5.615}, "minus_measured": {"volume": 0.05, "a": 0.033, "c": -0.041}, "volume_above_measured_percent": 0.3, "vCPU_hours": 1.1, "longest_run": "Our DFT code, r²SCANh relaxation (6 atoms, 5×5×5 k-mesh, 6 steps): 81 s on 16 vCPUs (AMD EPYC)"}]}, "without_a_value": [{"methods": ["revTPSS in VASP"], "why": "Our set-up doesn't run it."}, {"methods": ["r²SCAN-L in VASP"], "why": "Our set-up doesn't run it."}]}